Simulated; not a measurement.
{"formula": "Rb2Cu2TiS4", "space_group": "P4_2/mcm", "property": "cell", "units": {"volume": "Å³ per atom", "a": "Å", "c": "Å"}, "notes": ["The measured volume is a single paper's, mostly at room temperature, and other papers' can differ from it by 1 or 2%.", "A calculated cell leaves out zero-point and thermal expansion, unless its method names them.", "The starting structure is a measured one from the Crystallography Open Database, with 18 atoms in the primitive cell.", "A method without structure_from relaxed the crystal itself. Its time sums all of its runs on this crystal, with any search of magnetic orders. A method with structure_from starts from that ground state, whose runs its time leaves out, and so does one with relaxed_again_from, which then relaxes the crystal by its own method. Runs on elements and free atoms, which many crystals share, are mostly left out too. Machines differ, so like runs' times can differ severalfold. K-points are counted before symmetry."], "measured": [{"quantity": "volume", "value": 22.96, "conditions": "at 153 K", "source": "Huang and Ibers, Inorganic Chemistry, 2001; COD 4319681"}, {"quantity": "a", "value": 5.605, "conditions": "at 153 K", "source": "Huang and Ibers, Inorganic Chemistry, 2001; COD 4319681"}, {"quantity": "c", "value": 13.154, "conditions": "at 153 K", "source": "Huang and Ibers, Inorganic Chemistry, 2001; COD 4319681"}], "calculated": {"the local density approximation": [{"method": "LDA", "program": "our DFT code", "values": {"volume": 21.13, "a": 5.438, "c": 12.864}, "minus_measured": {"volume": -1.83, "a": -0.167, "c": -0.29}, "volume_above_measured_percent": -7.9, "vCPU_hours": 0.066, "longest_run": "Our DFT code, LDA single point (18 atoms, 32 k-points, spin-polarised): 13 s on 4 vCPUs (AMD EPYC)"}], "GGAs": [{"method": "AM05", "program": "VASP 6.6.1", "values": {"volume": 22.76, "a": 5.554, "c": 13.281}, "minus_measured": {"volume": -0.2, "a": -0.051, "c": 0.127}, "volume_above_measured_percent": -0.9}, {"method": "BLYP", "program": "our DFT code", "values": {"volume": 25.49, "a": 5.778, "c": 13.745}, "minus_measured": {"volume": 2.53, "a": 0.173, "c": 0.591}, "volume_above_measured_percent": 11.0, "vCPU_hours": 0.091, "longest_run": "Our DFT code, BLYP single point with band energies (18 atoms, 18 k-points, bands at 42 k-points): 18 s on 4 vCPUs (AMD EPYC)"}, {"method": "PBE", "program": "VASP 6.6.1", "values": {"volume": 23.81, "a": 5.647, "c": 13.441}, "minus_measured": {"volume": 0.85, "a": 0.042, "c": 0.287}, "volume_above_measured_percent": 3.7}, {"method": "PBE", "program": "our DFT code", "values": {"volume": 23.75, "a": 5.64, "c": 13.439}, "minus_measured": {"volume": 0.79, "a": 0.035, "c": 0.285}, "volume_above_measured_percent": 3.5, "vCPU_hours": 0.076, "longest_run": "Our DFT code, PBE single point (18 atoms, 32 k-points, spin-polarised): 19 s on 4 vCPUs (AMD EPYC)"}, {"method": "PBEsol", "program": "our DFT code", "values": {"volume": 22.2, "a": 5.522, "c": 13.104}, "minus_measured": {"volume": -0.76, "a": -0.083, "c": -0.05}, "volume_above_measured_percent": -3.3, "vCPU_hours": 0.08, "longest_run": "Our DFT code, PBEsol single point (18 atoms, 32 k-points, spin-polarised): 18 s on 4 vCPUs (AMD EPYC)"}, {"method": "PBEsol", "program": "VASP 6.6.1", "values": {"volume": 22.2, "a": 5.523, "c": 13.099}, "minus_measured": {"volume": -0.76, "a": -0.082, "c": -0.055}, "volume_above_measured_percent": -3.3}, {"method": "revPBE", "program": "our DFT code", "values": {"volume": 24.95, "a": 5.725, "c": 13.704}, "minus_measured": {"volume": 1.99, "a": 0.12, "c": 0.55}, "volume_above_measured_percent": 8.7, "vCPU_hours": 0.091, "longest_run": "Our DFT code, revPBE single point (18 atoms, 100 k-points): 14 s on 4 vCPUs (AMD EPYC)"}, {"method": "RPBE", "program": "our DFT code", "values": {"volume": 25.34, "a": 5.753, "c": 13.781}, "minus_measured": {"volume": 2.38, "a": 0.148, "c": 0.627}, "volume_above_measured_percent": 10.4, "vCPU_hours": 0.16, "longest_run": "Our DFT code, RPBE single point with band energies (18 atoms, 18 k-points, bands at 55 k-points): 21 s on 16 vCPUs (AMD EPYC)"}], "GGAs with dispersion forces": [{"method": "BEEF-vdW", "program": "VASP 6.6.1", "values": {"volume": 24.32, "a": 5.692, "c": 13.513}, "minus_measured": {"volume": 1.36, "a": 0.087, "c": 0.359}, "volume_above_measured_percent": 5.9}, {"method": "optB86b-vdW", "program": "VASP 6.6.1", "values": {"volume": 22.63, "a": 5.569, "c": 13.137}, "minus_measured": {"volume": -0.33, "a": -0.036, "c": -0.017}, "volume_above_measured_percent": -1.4}, {"method": "optB88-vdW", "program": "VASP 6.6.1", "values": {"volume": 22.97, "a": 5.604, "c": 13.164}, "minus_measured": {"volume": 0.01, "a": -0.001, "c": 0.01}, "volume_above_measured_percent": 0.1}, {"method": "PBE+D3", "program": "our DFT code", "values": {"volume": 22.29, "a": 5.535, "c": 13.099}, "minus_measured": {"volume": -0.67, "a": -0.07, "c": -0.055}, "volume_above_measured_percent": -2.9, "vCPU_hours": 0.071, "longest_run": "Our DFT code, PBE+D3 single point (18 atoms, 32 k-points, spin-polarised): 16 s on 4 vCPUs (AMD EPYC)"}, {"method": "rev-vdW-DF2", "program": "VASP 6.6.1", "values": {"volume": 22.71, "a": 5.576, "c": 13.149}, "minus_measured": {"volume": -0.25, "a": -0.029, "c": -0.005}, "volume_above_measured_percent": -1.1}, {"method": "revPBE+D3", "program": "our DFT code", "values": {"volume": 22.05, "a": 5.504, "c": 13.102}, "minus_measured": {"volume": -0.91, "a": -0.101, "c": -0.052}, "volume_above_measured_percent": -3.9, "vCPU_hours": 0.074, "longest_run": "Our DFT code, revPBE+D3 single point (18 atoms, 32 k-points, spin-polarised): 19 s on 4 vCPUs (AMD EPYC)"}, {"method": "rVV10", "program": "VASP 6.6.1", "values": {"volume": 23.24, "a": 5.627, "c": 13.212}, "minus_measured": {"volume": 0.28, "a": 0.022, "c": 0.058}, "volume_above_measured_percent": 1.2}, {"method": "vdW-DF-cx", "program": "VASP 6.6.1", "values": {"volume": 22.38, "a": 5.544, "c": 13.108}, "minus_measured": {"volume": -0.58, "a": -0.061, "c": -0.046}, "volume_above_measured_percent": -2.5}, {"method": "vdW-DF2", "program": "VASP 6.6.1", "values": {"volume": 25.12, "a": 5.783, "c": 13.523}, "minus_measured": {"volume": 2.16, "a": 0.178, "c": 0.369}, "volume_above_measured_percent": 9.4}, {"method": "vdW-DF3-opt2", "program": "VASP 6.6.1", "values": {"volume": 22.5, "a": 5.562, "c": 13.093}, "minus_measured": {"volume": -0.46, "a": -0.043, "c": -0.061}, "volume_above_measured_percent": -2.0}], "meta-GGAs": [{"method": "LAK", "program": "VASP 6.6.1", "values": {"volume": 23.78, "a": 5.657, "c": 13.377}, "minus_measured": {"volume": 0.82, "a": 0.052, "c": 0.223}, "volume_above_measured_percent": 3.6}, {"method": "MS2", "program": "VASP 6.6.1", "values": {"volume": 22.86, "a": 5.568, "c": 13.269}, "minus_measured": {"volume": -0.1, "a": -0.037, "c": 0.115}, "volume_above_measured_percent": -0.4}, {"method": "revTPSS", "program": "VASP 6.6.1", "values": {"volume": 22.84, "a": 5.562, "c": 13.292}, "minus_measured": {"volume": -0.12, "a": -0.043, "c": 0.138}, "volume_above_measured_percent": -0.5}, {"method": "r²SCAN", "program": "our DFT code", "values": {"volume": 23.09, "a": 5.591, "c": 13.294}, "minus_measured": {"volume": 0.13, "a": -0.014, "c": 0.14}, "volume_above_measured_percent": 0.6, "vCPU_hours": 0.094, "longest_run": "Our DFT code, r²SCAN single point (18 atoms, 32 k-points, spin-polarised): 18 s on 4 vCPUs (AMD EPYC)"}, {"method": "r²SCAN", "program": "VASP 6.6.1", "values": {"volume": 23.1, "a": 5.593, "c": 13.296}, "minus_measured": {"volume": 0.14, "a": -0.012, "c": 0.142}, "volume_above_measured_percent": 0.6}, {"method": "r²SCAN", "program": "ABINIT 10.8.3", "values": {"volume": 23.27, "a": 5.604, "c": 13.337}, "minus_measured": {"volume": 0.31, "a": -0.001, "c": 0.183}, "volume_above_measured_percent": 1.4}, {"method": "r²SCAN+D3", "program": "our DFT code", "values": {"volume": 22.43, "a": 5.546, "c": 13.128}, "minus_measured": {"volume": -0.53, "a": -0.059, "c": -0.026}, "volume_above_measured_percent": -2.3, "vCPU_hours": 0.09, "longest_run": "Our DFT code, r²SCAN+D3 single point (18 atoms, 32 k-points, spin-polarised): 22 s on 4 vCPUs (AMD EPYC)"}, {"method": "r²SCAN+D4", "program": "our DFT code", "values": {"volume": 22.73, "a": 5.566, "c": 13.207}, "minus_measured": {"volume": -0.23, "a": -0.039, "c": 0.053}, "volume_above_measured_percent": -1.0, "vCPU_hours": 0.09, "longest_run": "Our DFT code, r²SCAN+D4 single point (18 atoms, 32 k-points, spin-polarised): 23 s on 4 vCPUs (AMD EPYC)"}, {"method": "r²SCAN+rVV10", "program": "our DFT code", "values": {"volume": 22.52, "a": 5.553, "c": 13.148}, "minus_measured": {"volume": -0.44, "a": -0.052, "c": -0.006}, "volume_above_measured_percent": -1.9, "vCPU_hours": 0.14, "longest_run": "Our DFT code, r²SCAN+rVV10 single point (18 atoms, 32 k-points, spin-polarised): 23 s on 4 vCPUs (AMD EPYC)"}], "hybrid functionals": [{"method": "B3LYP", "program": "our DFT code", "values": {"volume": 25.01, "a": 5.757, "c": 13.58}, "minus_measured": {"volume": 2.05, "a": 0.152, "c": 0.426}, "volume_above_measured_percent": 8.9, "vCPU_hours": 0.9, "longest_run": "Our DFT code, B3LYP relaxation (18 atoms, 16 k-points, 6 steps): 2.0 min on 16 vCPUs (Intel Xeon)"}, {"method": "HSE06", "program": "our DFT code", "values": {"volume": 23.65, "a": 5.652, "c": 13.324}, "minus_measured": {"volume": 0.69, "a": 0.047, "c": 0.17}, "volume_above_measured_percent": 3.0, "vCPU_hours": 0.42, "longest_run": "Our DFT code, HSE06 relaxation (18 atoms, 16 k-points, 5 steps): 39 s on 16 vCPUs (AMD EPYC)"}, {"method": "HSE06+D3", "program": "our DFT code", "values": {"volume": 21.78, "a": 5.516, "c": 12.884}, "minus_measured": {"volume": -1.18, "a": -0.089, "c": -0.27}, "volume_above_measured_percent": -5.1, "vCPU_hours": 0.61, "longest_run": "Our DFT code, HSE06+D3 relaxation (18 atoms, 16 k-points, 5 steps): 63 s on 16 vCPUs (AMD EPYC)"}, {"method": "HSEsol", "program": "our DFT code", "values": {"volume": 22.52, "a": 5.56, "c": 13.109}, "minus_measured": {"volume": -0.44, "a": -0.045, "c": -0.045}, "volume_above_measured_percent": -1.9, "vCPU_hours": 0.81, "longest_run": "Our DFT code, HSEsol relaxation (18 atoms, 16 k-points, 4 steps): 1.9 min on 16 vCPUs (AMD EPYC)"}, {"method": "PBE0", "program": "our DFT code", "values": {"volume": 23.58, "a": 5.646, "c": 13.312}, "minus_measured": {"volume": 0.62, "a": 0.041, "c": 0.158}, "volume_above_measured_percent": 2.7, "vCPU_hours": 0.51, "longest_run": "Our DFT code, PBE0 relaxation (18 atoms, 16 k-points, 5 steps): 49 s on 16 vCPUs (AMD EPYC)"}, {"method": "r²SCAN0", "program": "our DFT code", "values": {"volume": 23.22, "a": 5.62, "c": 13.236}, "minus_measured": {"volume": 0.26, "a": 0.015, "c": 0.082}, "volume_above_measured_percent": 1.1, "vCPU_hours": 0.54, "longest_run": "Our DFT code, r²SCAN0 relaxation (18 atoms, 16 k-points, 4 steps): 55 s on 16 vCPUs (AMD EPYC)"}, {"method": "r²SCANh", "program": "our DFT code", "values": {"volume": 23.12, "a": 5.598, "c": 13.282}, "minus_measured": {"volume": 0.16, "a": -0.007, "c": 0.128}, "volume_above_measured_percent": 0.7, "vCPU_hours": 0.49, "longest_run": "Our DFT code, r²SCANh relaxation (18 atoms, 16 k-points, 3 steps): 43 s on 16 vCPUs (AMD EPYC)"}]}, "without_a_value": [{"methods": ["SCAN in VASP"], "why": "Our set-up doesn't run it."}, {"methods": ["r²SCAN-L in VASP"], "why": "Our set-up doesn't run it."}, {"methods": ["OFR2 in VASP"], "why": "Our set-up doesn't run it."}]}